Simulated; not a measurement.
{"formula": "FePt", "space_group": "P4/mmm", "property": "cell", "units": {"volume": "Å³ per atom", "a": "Å", "c": "Å"}, "notes": ["The measured volume is a single paper's, mostly at room temperature, and other papers' can differ from it by 1 or 2%.", "A calculated cell leaves out zero-point and thermal expansion, unless its method names them.", "The starting structure is a measured one from the Crystallography Open Database, with 2 atoms in the primitive cell.", "Each ground state has the lowest of a few collinear magnetic orders, which needn't be the real crystal's.", "A method without structure_from relaxed the crystal itself. Its time sums all of its runs on this crystal, with any search of magnetic orders. A method with structure_from starts from that ground state, whose runs its time leaves out, and so does one with relaxed_again_from, which then relaxes the crystal by its own method. Runs on elements and free atoms, which many crystals share, are mostly left out too. Machines differ, so like runs' times can differ severalfold. K-points are counted before symmetry."], "measured": [{"quantity": "volume", "value": 13.71, "conditions": "at an unlisted temperature", "source": "Yuasa et al., Journal of the Physical Society of Japan 63, 3129, 1994; COD 1540807"}, {"quantity": "a", "value": 2.722, "conditions": "at an unlisted temperature", "source": "Yuasa et al., Journal of the Physical Society of Japan 63, 3129, 1994; COD 1540807"}, {"quantity": "c", "value": 3.7, "conditions": "at an unlisted temperature", "source": "Yuasa et al., Journal of the Physical Society of Japan 63, 3129, 1994; COD 1540807"}], "calculated": {"learned potentials": [{"method": "MACE-MPA-0 (a learned potential that was trained on PBE), at its own relaxed structure and not DFT's", "program": "UPET 0.3.1; MACE 0.3.16; ASE 3.30", "calculation": "a look by learned potentials", "values": {"volume": 14.08}, "minus_measured": {"volume": 0.37}, "vCPU_hours": 0.32, "longest_run": "The learned potentials MACE-MPA-0, PET-MAD, PET-OMat and PET-OMATPES, relaxation in each (8 atoms): 29 s on 4 vCPUs (AMD EPYC)", "time_is_shared_with": ["PET-OMATPES", "PET-OMat"]}, {"method": "PET-OMat (a learned potential that was trained on PBE), at its own relaxed structure and not DFT's", "program": "UPET 0.3.1; MACE 0.3.16; ASE 3.30", "calculation": "a look by learned potentials", "values": {"volume": 13.99}, "minus_measured": {"volume": 0.28}, "vCPU_hours": 0.32, "longest_run": "The learned potentials MACE-MPA-0, PET-MAD, PET-OMat and PET-OMATPES, relaxation in each (8 atoms): 29 s on 4 vCPUs (AMD EPYC)", "time_is_shared_with": ["PET-OMATPES", "MACE-MPA-0"]}, {"method": "PET-OMATPES (a learned potential that was trained on r²SCAN), at its own relaxed structure and not DFT's", "program": "UPET 0.3.1; MACE 0.3.16; ASE 3.30", "calculation": "a look by learned potentials", "values": {"volume": 13.91}, "minus_measured": {"volume": 0.2}, "vCPU_hours": 0.32, "longest_run": "The learned potentials MACE-MPA-0, PET-MAD, PET-OMat and PET-OMATPES, relaxation in each (8 atoms): 29 s on 4 vCPUs (AMD EPYC)", "time_is_shared_with": ["PET-OMat", "MACE-MPA-0"]}], "the local density approximation": [{"method": "LDA", "program": "our DFT code", "values": {"volume": 12.91, "a": 2.678, "c": 3.598}, "minus_measured": {"volume": -0.8, "a": -0.044, "c": -0.102}, "volume_above_measured_percent": -5.8, "magnetic_order": "antiferromagnetic", "vCPU_hours": 0.5, "longest_run": "Our DFT code, LDA relaxation (2 atoms, 7,776 k-points, spin-polarised, 5 steps): 69 s on 4 vCPUs (Intel Xeon)"}], "GGAs": [{"method": "AM05", "program": "VASP 6.6.1", "values": {"volume": 13.26, "a": 2.706, "c": 3.622}, "minus_measured": {"volume": -0.45, "a": -0.016, "c": -0.078}, "volume_above_measured_percent": -3.2, "magnetic_order": "antiferromagnetic"}, {"method": "BLYP", "program": "our DFT code", "values": {"volume": 14.78, "a": 2.78, "c": 3.826}, "minus_measured": {"volume": 1.07, "a": 0.058, "c": 0.126}, "volume_above_measured_percent": 7.9, "magnetic_order": "ferromagnetic", "vCPU_hours": 0.9, "longest_run": "Our DFT code, BLYP relaxation (2 atoms, 6,936 k-points, spin-polarised, 5 steps): 2.5 min on 4 vCPUs (Intel Xeon)"}, {"method": "PBE", "program": "VASP 6.6.1", "values": {"volume": 14.01, "a": 2.729, "c": 3.764}, "minus_measured": {"volume": 0.3, "a": 0.007, "c": 0.064}, "volume_above_measured_percent": 2.2, "magnetic_order": "ferromagnetic, undecided"}, {"method": "PBE", "program": "our DFT code", "values": {"volume": 14.02, "a": 2.729, "c": 3.765}, "minus_measured": {"volume": 0.31, "a": 0.007, "c": 0.065}, "volume_above_measured_percent": 2.3, "magnetic_order": "ferromagnetic, undecided", "vCPU_hours": 0.96, "longest_run": "Our DFT code, PBE relaxation (4 atoms, 3,888 k-points, spin-polarised, 5 steps): 93 s on 16 vCPUs (Intel Xeon)"}, {"method": "PBEsol", "program": "our DFT code", "values": {"volume": 13.34, "a": 2.713, "c": 3.626}, "minus_measured": {"volume": -0.37, "a": -0.009, "c": -0.074}, "volume_above_measured_percent": -2.7, "magnetic_order": "antiferromagnetic", "vCPU_hours": 0.64, "longest_run": "Our DFT code, PBEsol relaxation (2 atoms, 3,042 k-points, spin-polarised, 5 steps): 71 s on 4 vCPUs (Intel Xeon)"}, {"method": "PBEsol", "program": "VASP 6.6.1", "values": {"volume": 13.35, "a": 2.713, "c": 3.627}, "minus_measured": {"volume": -0.36, "a": -0.009, "c": -0.073}, "volume_above_measured_percent": -2.6, "magnetic_order": "antiferromagnetic"}, {"method": "revPBE", "program": "our DFT code", "values": {"volume": 14.28, "a": 2.747, "c": 3.785}, "minus_measured": {"volume": 0.57, "a": 0.025, "c": 0.085}, "volume_above_measured_percent": 4.2, "magnetic_order": "ferromagnetic", "vCPU_hours": 0.53, "longest_run": "Our DFT code, revPBE relaxation (2 atoms, 6,936 k-points, spin-polarised, 4 steps): 67 s on 4 vCPUs (Intel Xeon)"}, {"method": "RPBE", "program": "our DFT code", "values": {"volume": 14.38, "a": 2.754, "c": 3.792}, "minus_measured": {"volume": 0.67, "a": 0.032, "c": 0.092}, "volume_above_measured_percent": 4.9, "magnetic_order": "ferromagnetic", "vCPU_hours": 0.7, "longest_run": "Our DFT code, RPBE relaxation (8 atoms, 392 k-points, spin-polarised, 5 steps): 2.7 min on 4 vCPUs (Intel Xeon)"}], "GGAs with dispersion forces": [{"method": "BEEF-vdW", "program": "VASP 6.6.1", "values": {"volume": 14.32, "a": 2.754, "c": 3.776}, "minus_measured": {"volume": 0.61, "a": 0.032, "c": 0.076}, "volume_above_measured_percent": 4.5, "magnetic_order": "ferromagnetic"}, {"method": "optB86b-vdW", "program": "VASP 6.6.1", "values": {"volume": 13.66, "a": 2.736, "c": 3.648}, "minus_measured": {"volume": -0.05, "a": 0.014, "c": -0.052}, "volume_above_measured_percent": -0.4, "magnetic_order": "antiferromagnetic, undecided"}, {"method": "optB88-vdW", "program": "VASP 6.6.1", "values": {"volume": 14.0, "a": 2.73, "c": 3.758}, "minus_measured": {"volume": 0.29, "a": 0.008, "c": 0.058}, "volume_above_measured_percent": 2.2, "magnetic_order": "ferromagnetic, undecided"}, {"method": "PBE+D3", "program": "our DFT code", "values": {"volume": 13.53, "a": 2.727, "c": 3.638}, "minus_measured": {"volume": -0.18, "a": 0.005, "c": -0.062}, "volume_above_measured_percent": -1.3, "magnetic_order": "antiferromagnetic", "vCPU_hours": 0.82, "longest_run": "Our DFT code, PBE+D3 relaxation (2 atoms, 7,776 k-points, spin-polarised, 5 steps): 2.0 min on 4 vCPUs (Intel Xeon)"}, {"method": "rev-vdW-DF2", "program": "VASP 6.6.1", "values": {"volume": 13.69, "a": 2.738, "c": 3.652}, "minus_measured": {"volume": -0.02, "a": 0.016, "c": -0.048}, "volume_above_measured_percent": -0.1, "magnetic_order": "antiferromagnetic, undecided"}, {"method": "revPBE+D3", "program": "our DFT code", "values": {"volume": 13.38, "a": 2.717, "c": 3.624}, "minus_measured": {"volume": -0.33, "a": -0.005, "c": -0.076}, "volume_above_measured_percent": -2.4, "magnetic_order": "antiferromagnetic, undecided", "vCPU_hours": 0.81, "longest_run": "Our DFT code, revPBE+D3 relaxation (2 atoms, 7,776 k-points, spin-polarised, 5 steps): 2.0 min on 4 vCPUs (Intel Xeon)"}, {"method": "rVV10", "program": "VASP 6.6.1", "values": {"volume": 14.35, "a": 2.753, "c": 3.787}, "minus_measured": {"volume": 0.64, "a": 0.031, "c": 0.087}, "volume_above_measured_percent": 4.7, "magnetic_order": "ferromagnetic"}, {"method": "vdW-DF-cx", "program": "VASP 6.6.1", "values": {"volume": 13.47, "a": 2.723, "c": 3.634}, "minus_measured": {"volume": -0.24, "a": 0.001, "c": -0.066}, "volume_above_measured_percent": -1.7, "magnetic_order": "antiferromagnetic"}, {"method": "vdW-DF2", "program": "VASP 6.6.1", "values": {"volume": 15.31, "a": 2.816, "c": 3.86}, "minus_measured": {"volume": 1.6, "a": 0.094, "c": 0.16}, "volume_above_measured_percent": 11.7, "magnetic_order": "ferromagnetic"}, {"method": "vdW-DF3-opt2", "program": "VASP 6.6.1", "values": {"volume": 13.63, "a": 2.734, "c": 3.648}, "minus_measured": {"volume": -0.08, "a": 0.012, "c": -0.052}, "volume_above_measured_percent": -0.5, "magnetic_order": "antiferromagnetic, undecided"}], "meta-GGAs": [{"method": "LAK", "program": "VASP 6.6.1", "values": {"volume": 14.58, "a": 2.783, "c": 3.765}, "minus_measured": {"volume": 0.87, "a": 0.061, "c": 0.065}, "volume_above_measured_percent": 6.3, "magnetic_order": "ferromagnetic"}, {"method": "MS2", "program": "VASP 6.6.1", "notes": ["In our tests on magnetic metals, MS2's runs in VASP on one structure settled in states up to 0.17 eV per atom apart."], "values": {"volume": 13.52, "a": 2.721, "c": 3.653}, "minus_measured": {"volume": -0.19, "a": -0.001, "c": -0.047}, "volume_above_measured_percent": -1.4, "magnetic_order": "antiferromagnetic"}, {"method": "OFR2", "program": "VASP 6.6.1", "values": {"volume": 13.53, "a": 2.723, "c": 3.65}, "minus_measured": {"volume": -0.18, "a": 0.001, "c": -0.05}, "volume_above_measured_percent": -1.3, "magnetic_order": "antiferromagnetic, undecided"}, {"method": "revTPSS", "program": "VASP 6.6.1", "values": {"volume": 13.47, "a": 2.692, "c": 3.718}, "minus_measured": {"volume": -0.24, "a": -0.03, "c": 0.018}, "volume_above_measured_percent": -1.7, "magnetic_order": "ferromagnetic, undecided"}, {"method": "r²SCAN", "program": "our DFT code", "values": {"volume": 13.91, "a": 2.732, "c": 3.726}, "minus_measured": {"volume": 0.2, "a": 0.01, "c": 0.026}, "volume_above_measured_percent": 1.5, "magnetic_order": "ferromagnetic", "vCPU_hours": 1.2, "H100_GPU_hours": 0.00093, "longest_run": "Our DFT code, r²SCAN relaxation (4 atoms, 640 k-points, spin-polarised, 8 steps): 2.2 min on 4 vCPUs (Intel Xeon)"}, {"method": "r²SCAN", "program": "VASP 6.6.1", "values": {"volume": 13.91, "a": 2.733, "c": 3.725}, "minus_measured": {"volume": 0.2, "a": 0.011, "c": 0.025}, "volume_above_measured_percent": 1.5, "magnetic_order": "ferromagnetic"}, {"method": "r²SCAN", "program": "ABINIT 10.8.3", "values": {"volume": 13.97, "a": 2.74, "c": 3.722}, "minus_measured": {"volume": 0.26, "a": 0.018, "c": 0.022}, "volume_above_measured_percent": 1.9, "magnetic_order": "ferromagnetic"}, {"method": "r²SCAN+D3", "program": "our DFT code", "values": {"volume": 13.72, "a": 2.72, "c": 3.71}, "minus_measured": {"volume": 0.01, "a": -0.002, "c": 0.01}, "volume_above_measured_percent": 0.1, "magnetic_order": "ferromagnetic", "vCPU_hours": 1.1, "longest_run": "Our DFT code, r²SCAN+D3 relaxation (4 atoms, 686 k-points, spin-polarised, 6 steps): 1.8 min on 4 vCPUs (Intel Xeon)"}, {"method": "r²SCAN+D4", "program": "our DFT code", "values": {"volume": 13.8, "a": 2.725, "c": 3.716}, "minus_measured": {"volume": 0.09, "a": 0.003, "c": 0.016}, "volume_above_measured_percent": 0.7, "magnetic_order": "ferromagnetic", "vCPU_hours": 0.92, "longest_run": "Our DFT code, r²SCAN+D4 relaxation (4 atoms, 686 k-points, spin-polarised, 6 steps): 1.9 min on 4 vCPUs (Intel Xeon)"}, {"method": "r²SCAN+rVV10", "program": "our DFT code", "values": {"volume": 13.75, "a": 2.722, "c": 3.712}, "minus_measured": {"volume": 0.04, "a": 0.0, "c": 0.012}, "volume_above_measured_percent": 0.3, "magnetic_order": "ferromagnetic", "vCPU_hours": 1.2, "longest_run": "Our DFT code, r²SCAN+rVV10 relaxation (4 atoms, 686 k-points, spin-polarised, 6 steps): 74 s on 4 vCPUs (Intel Xeon)"}], "hybrid functionals": [{"method": "B3LYP", "program": "our DFT code", "values": {"volume": 14.74, "a": 2.788, "c": 3.791}, "minus_measured": {"volume": 1.03, "a": 0.066, "c": 0.091}, "volume_above_measured_percent": 7.5, "magnetic_order": "ferromagnetic, undecided", "vCPU_hours": 19, "H100_GPU_hours": 0.00093, "longest_run": "Our DFT code, B3LYP relaxation (4 atoms, 972 k-points, spin-polarised, 5 steps): 24 min on 16 vCPUs (Intel Xeon)"}, {"method": "HSE06", "program": "our DFT code", "values": {"volume": 14.26, "a": 2.758, "c": 3.749}, "minus_measured": {"volume": 0.55, "a": 0.036, "c": 0.049}, "volume_above_measured_percent": 4.0, "magnetic_order": "antiferromagnetic, undecided", "vCPU_hours": 12, "H100_GPU_hours": 0.00093, "longest_run": "Our DFT code, HSE06 relaxation (4 atoms, 972 k-points, spin-polarised, 5 steps): 19 min on 16 vCPUs (Intel Xeon)"}, {"method": "HSE06+D3", "program": "our DFT code", "values": {"volume": 13.62, "a": 2.713, "c": 3.7}, "minus_measured": {"volume": -0.09, "a": -0.009, "c": 0.0}, "volume_above_measured_percent": -0.6, "magnetic_order": "ferromagnetic, undecided", "vCPU_hours": 15, "longest_run": "Our DFT code, HSE06+D3 relaxation (2 atoms, 1,944 k-points, spin-polarised, 4 steps): 18 min on 16 vCPUs (AMD EPYC)"}, {"method": "HSEsol", "program": "our DFT code", "values": {"volume": 13.74, "a": 2.723, "c": 3.708}, "minus_measured": {"volume": 0.03, "a": 0.001, "c": 0.008}, "volume_above_measured_percent": 0.3, "magnetic_order": "ferromagnetic, undecided", "vCPU_hours": 9.0, "H100_GPU_hours": 0.00093, "longest_run": "Our DFT code, HSEsol relaxation (4 atoms, 972 k-points, spin-polarised, 5 steps): 12 min on 16 vCPUs (Intel Xeon)"}, {"method": "PBE0", "program": "our DFT code", "values": {"volume": 14.28, "a": 2.76, "c": 3.749}, "minus_measured": {"volume": 0.57, "a": 0.038, "c": 0.049}, "volume_above_measured_percent": 4.1, "magnetic_order": "antiferromagnetic, undecided", "vCPU_hours": 16, "H100_GPU_hours": 0.00093, "longest_run": "Our DFT code, PBE0 relaxation (4 atoms, 972 k-points, spin-polarised, 5 steps): 14 min on 16 vCPUs (AMD EPYC)"}, {"method": "r²SCAN0", "program": "our DFT code", "values": {"volume": 14.26, "a": 2.756, "c": 3.754}, "minus_measured": {"volume": 0.55, "a": 0.034, "c": 0.054}, "volume_above_measured_percent": 4.0, "magnetic_order": "antiferromagnetic, undecided", "vCPU_hours": 23, "H100_GPU_hours": 0.00093, "longest_run": "Our DFT code, r²SCAN0 single point (4 atoms, 972 k-points, spin-polarised): 27 min on 16 vCPUs (Intel Xeon)"}, {"method": "r²SCANh", "program": "our DFT code", "values": {"volume": 13.95, "a": 2.736, "c": 3.726}, "minus_measured": {"volume": 0.24, "a": 0.014, "c": 0.026}, "volume_above_measured_percent": 1.8, "magnetic_order": "ferromagnetic, undecided", "vCPU_hours": 14, "H100_GPU_hours": 0.00093, "longest_run": "Our DFT code, r²SCANh relaxation (2 atoms, 1,944 k-points, spin-polarised, 4 steps): 22 min on 16 vCPUs (Intel Xeon)"}]}, "without_a_value": [{"methods": ["PBE+U in our DFT code"], "why": "Our set-up doesn't run it: PBE+U's Hubbard U and elements' energies were fitted to oxides, and don't hold in an alloy."}, {"methods": ["SCAN in VASP"], "why": "Our set-up doesn't run it."}, {"methods": ["r²SCAN-L in VASP"], "why": "It gave no result. The electrons settled in another state when the bands were calculated."}]}